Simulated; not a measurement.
{"formula": "CoPt3", "space_group": "Pm-3m", "property": "cell", "units": {"volume": "Å³ per atom", "a": "Å"}, "notes": ["The measured volume is a single paper's, mostly at room temperature, and other papers' can differ from it by 1 or 2%.", "A calculated cell leaves out zero-point and thermal expansion, unless its method names them.", "The starting structure is a measured one from the Crystallography Open Database, with 4 atoms in the primitive cell.", "Each ground state has the lowest of a few collinear magnetic orders, which needn't be the real crystal's.", "A method without structure_from relaxed the crystal itself. Its time sums all of its runs on this crystal, with any search of magnetic orders. A method with structure_from starts from that ground state, whose runs its time leaves out, and so does one with relaxed_again_from, which then relaxes the crystal by its own method. Runs on elements and free atoms, which many crystals share, are mostly left out too. Machines differ, so like runs' times can differ severalfold. K-points are counted before symmetry."], "measured": [{"quantity": "volume", "value": 14.06, "conditions": "at an unlisted temperature", "source": "Geisler and Martin, Journal of Applied Physics 23, 375, 1952; COD 1524398"}, {"quantity": "a", "value": 3.831, "conditions": "at an unlisted temperature", "source": "Geisler and Martin, Journal of Applied Physics 23, 375, 1952; COD 1524398"}], "calculated": {"the local density approximation": [{"method": "LDA", "program": "our DFT code", "values": {"volume": 13.73, "a": 3.801}, "minus_measured": {"volume": -0.33, "a": -0.03}, "volume_above_measured_percent": -2.3, "magnetic_order": "ferromagnetic", "vCPU_hours": 0.16, "longest_run": "Our DFT code, LDA single point (16 atoms, 256 k-points, spin-polarised, light settings): 26 s on 4 vCPUs (Intel Xeon)"}], "GGAs": [{"method": "AM05", "program": "VASP 6.6.1", "values": {"volume": 13.97, "a": 3.823}, "minus_measured": {"volume": -0.09, "a": -0.008}, "volume_above_measured_percent": -0.6, "magnetic_order": "ferromagnetic"}, {"method": "BLYP", "program": "our DFT code", "values": {"volume": 15.56, "a": 3.963}, "minus_measured": {"volume": 1.5, "a": 0.132}, "volume_above_measured_percent": 10.7, "magnetic_order": "antiferromagnetic, undecided", "vCPU_hours": 0.41, "longest_run": "Our DFT code, BLYP single point with band energies (8 atoms, 1,728 k-points, bands at 178 k-points, spin-polarised): 23 s on 16 vCPUs (Intel Xeon)"}, {"method": "PBE", "program": "our DFT code", "values": {"volume": 14.67, "a": 3.886}, "minus_measured": {"volume": 0.61, "a": 0.055}, "volume_above_measured_percent": 4.4, "magnetic_order": "antiferromagnetic, undecided", "vCPU_hours": 0.26, "longest_run": "Our DFT code, PBE single point (16 atoms, 216 k-points, spin-polarised, light settings): 35 s on 4 vCPUs (Intel Xeon)"}, {"method": "PBEsol", "program": "our DFT code", "values": {"volume": 14.05, "a": 3.831}, "minus_measured": {"volume": -0.01, "a": 0.0}, "volume_above_measured_percent": 0.0, "magnetic_order": "ferromagnetic", "vCPU_hours": 0.21, "longest_run": "Our DFT code, PBEsol single point (8 atoms, 1,728 k-points, spin-polarised): 33 s on 4 vCPUs (Intel Xeon)"}, {"method": "revPBE", "program": "our DFT code", "values": {"volume": 14.88, "a": 3.905}, "minus_measured": {"volume": 0.82, "a": 0.074}, "volume_above_measured_percent": 5.9, "magnetic_order": "antiferromagnetic", "vCPU_hours": 0.37, "longest_run": "Our DFT code, revPBE single point (8 atoms, 1,728 k-points, spin-polarised): 36 s on 4 vCPUs (Intel Xeon)"}, {"method": "RPBE", "program": "our DFT code", "values": {"volume": 14.97, "a": 3.912}, "minus_measured": {"volume": 0.91, "a": 0.081}, "volume_above_measured_percent": 6.5, "magnetic_order": "antiferromagnetic", "vCPU_hours": 0.58, "longest_run": "Our DFT code, RPBE single point with band energies (8 atoms, 1,728 k-points, bands at 186 k-points, spin-polarised): 67 s on 16 vCPUs (AMD EPYC)"}], "GGAs with dispersion forces": [{"method": "BEEF-vdW", "program": "VASP 6.6.1", "values": {"volume": 15.01, "a": 3.916}, "minus_measured": {"volume": 0.95, "a": 0.085}, "volume_above_measured_percent": 6.8, "magnetic_order": "ferromagnetic, undecided"}, {"method": "optB86b-vdW", "program": "VASP 6.6.1", "values": {"volume": 14.37, "a": 3.859}, "minus_measured": {"volume": 0.31, "a": 0.028}, "volume_above_measured_percent": 2.2, "magnetic_order": "ferromagnetic"}, {"method": "optB88-vdW", "program": "VASP 6.6.1", "values": {"volume": 14.69, "a": 3.888}, "minus_measured": {"volume": 0.63, "a": 0.057}, "volume_above_measured_percent": 4.5, "magnetic_order": "ferromagnetic, undecided"}, {"method": "PBE+D3", "program": "our DFT code", "values": {"volume": 14.19, "a": 3.843}, "minus_measured": {"volume": 0.13, "a": 0.012}, "volume_above_measured_percent": 1.0, "magnetic_order": "ferromagnetic, undecided", "vCPU_hours": 0.2, "longest_run": "Our DFT code, PBE+D3 single point (16 atoms, 216 k-points, spin-polarised, light settings): 33 s on 4 vCPUs (Intel Xeon)"}, {"method": "rev-vdW-DF2", "program": "VASP 6.6.1", "values": {"volume": 14.44, "a": 3.866}, "minus_measured": {"volume": 0.38, "a": 0.035}, "volume_above_measured_percent": 2.8, "magnetic_order": "ferromagnetic"}, {"method": "revPBE+D3", "program": "our DFT code", "values": {"volume": 14.0, "a": 3.826}, "minus_measured": {"volume": -0.06, "a": -0.005}, "volume_above_measured_percent": -0.4, "magnetic_order": "antiferromagnetic, undecided", "vCPU_hours": 0.26, "longest_run": "Our DFT code, revPBE+D3 single point (16 atoms, 216 k-points, spin-polarised, light settings): 34 s on 4 vCPUs (Intel Xeon)"}, {"method": "vdW-DF-cx", "program": "VASP 6.6.1", "values": {"volume": 14.16, "a": 3.841}, "minus_measured": {"volume": 0.1, "a": 0.01}, "volume_above_measured_percent": 0.8, "magnetic_order": "ferromagnetic"}, {"method": "vdW-DF2", "program": "VASP 6.6.1", "values": {"volume": 16.27, "a": 4.022}, "minus_measured": {"volume": 2.21, "a": 0.191}, "volume_above_measured_percent": 15.7, "magnetic_order": "ferromagnetic"}, {"method": "vdW-DF3-opt2", "program": "VASP 6.6.1", "values": {"volume": 14.36, "a": 3.859}, "minus_measured": {"volume": 0.3, "a": 0.028}, "volume_above_measured_percent": 2.2, "magnetic_order": "ferromagnetic"}], "meta-GGAs": [{"method": "LAK", "program": "VASP 6.6.1", "values": {"volume": 15.24, "a": 3.936}, "minus_measured": {"volume": 1.18, "a": 0.105}, "volume_above_measured_percent": 8.4, "magnetic_order": "ferromagnetic"}, {"method": "MS2", "program": "VASP 6.6.1", "notes": ["In our tests on magnetic metals, MS2's runs in VASP on one structure settled in states up to 0.17 eV per atom apart."], "values": {"volume": 14.19, "a": 3.843}, "minus_measured": {"volume": 0.13, "a": 0.012}, "volume_above_measured_percent": 0.9, "magnetic_order": "ferromagnetic, undecided"}, {"method": "OFR2", "program": "VASP 6.6.1", "values": {"volume": 14.24, "a": 3.848}, "minus_measured": {"volume": 0.18, "a": 0.017}, "volume_above_measured_percent": 1.3, "magnetic_order": "ferromagnetic"}, {"method": "revTPSS", "program": "VASP 6.6.1", "values": {"volume": 14.15, "a": 3.84}, "minus_measured": {"volume": 0.09, "a": 0.009}, "volume_above_measured_percent": 0.7, "magnetic_order": "ferromagnetic, undecided"}, {"method": "r²SCAN", "program": "our DFT code", "values": {"volume": 14.5, "a": 3.871}, "minus_measured": {"volume": 0.44, "a": 0.04}, "volume_above_measured_percent": 3.2, "magnetic_order": "ferromagnetic", "vCPU_hours": 0.64, "longest_run": "Our DFT code, r²SCAN single point (8 atoms, 810 k-points, spin-polarised): 58 s on 16 vCPUs (Intel Xeon)"}, {"method": "r²SCAN+D3", "program": "our DFT code", "values": {"volume": 14.29, "a": 3.852}, "minus_measured": {"volume": 0.23, "a": 0.021}, "volume_above_measured_percent": 1.7, "magnetic_order": "ferromagnetic", "vCPU_hours": 0.48, "longest_run": "Our DFT code, r²SCAN+D3 single point (8 atoms, 810 k-points, spin-polarised): 48 s on 16 vCPUs (Intel Xeon)"}, {"method": "r²SCAN+D4", "program": "our DFT code", "values": {"volume": 14.38, "a": 3.86}, "minus_measured": {"volume": 0.32, "a": 0.029}, "volume_above_measured_percent": 2.3, "magnetic_order": "ferromagnetic", "vCPU_hours": 0.58, "longest_run": "Our DFT code, r²SCAN+D4 single point (8 atoms, 810 k-points, spin-polarised): 54 s on 16 vCPUs (Intel Xeon)"}, {"method": "r²SCAN+rVV10", "program": "our DFT code", "values": {"volume": 14.33, "a": 3.856}, "minus_measured": {"volume": 0.27, "a": 0.025}, "volume_above_measured_percent": 1.9, "magnetic_order": "ferromagnetic", "vCPU_hours": 0.43, "longest_run": "Our DFT code, r²SCAN+rVV10 single point (8 atoms, 810 k-points, spin-polarised): 32 s on 16 vCPUs (AMD EPYC)"}], "hybrid functionals": [{"method": "B3LYP", "program": "our DFT code", "values": {"volume": 15.43, "a": 3.952}, "minus_measured": {"volume": 1.37, "a": 0.121}, "volume_above_measured_percent": 9.7, "magnetic_order": "ferromagnetic", "vCPU_hours": 11, "longest_run": "Our DFT code, B3LYP single point (8 atoms, 216 k-points, spin-polarised): 12 min on 16 vCPUs (Intel Xeon)"}, {"method": "HSE06", "program": "our DFT code", "values": {"volume": 14.64, "a": 3.883}, "minus_measured": {"volume": 0.58, "a": 0.052}, "volume_above_measured_percent": 4.2, "magnetic_order": "ferromagnetic", "vCPU_hours": 6.8, "longest_run": "Our DFT code, HSE06 relaxation (8 atoms, 216 k-points, spin-polarised, 5 steps): 9.8 min on 16 vCPUs (Intel Xeon)"}, {"method": "HSE06+D3", "program": "our DFT code", "values": {"volume": 14.06, "a": 3.831}, "minus_measured": {"volume": 0.0, "a": 0.0}, "volume_above_measured_percent": 0.0, "magnetic_order": "ferromagnetic", "vCPU_hours": 6.0, "longest_run": "Our DFT code, HSE06+D3 relaxation (8 atoms, 216 k-points, spin-polarised, 5 steps): 7.2 min on 16 vCPUs (AMD EPYC)"}, {"method": "HSEsol", "program": "our DFT code", "values": {"volume": 14.25, "a": 3.848}, "minus_measured": {"volume": 0.19, "a": 0.017}, "volume_above_measured_percent": 1.4, "magnetic_order": "ferromagnetic", "vCPU_hours": 5.8, "longest_run": "Our DFT code, HSEsol relaxation (8 atoms, 216 k-points, spin-polarised, 5 steps): 9.9 min on 16 vCPUs (Intel Xeon)"}, {"method": "PBE0", "program": "our DFT code", "values": {"volume": 14.67, "a": 3.886}, "minus_measured": {"volume": 0.61, "a": 0.055}, "volume_above_measured_percent": 4.3, "magnetic_order": "ferromagnetic", "vCPU_hours": 9.0, "longest_run": "Our DFT code, PBE0 relaxation (8 atoms, 216 k-points, spin-polarised, 5 steps): 17 min on 16 vCPUs (Intel Xeon)"}, {"method": "r²SCAN0", "program": "our DFT code", "values": {"volume": 14.59, "a": 3.879}, "minus_measured": {"volume": 0.53, "a": 0.048}, "volume_above_measured_percent": 3.8, "magnetic_order": "ferromagnetic", "vCPU_hours": 7.9, "longest_run": "Our DFT code, r²SCAN0 relaxation (8 atoms, 216 k-points, spin-polarised, 4 steps): 9.1 min on 16 vCPUs (AMD EPYC)"}, {"method": "r²SCANh", "program": "our DFT code", "values": {"volume": 14.53, "a": 3.873}, "minus_measured": {"volume": 0.47, "a": 0.042}, "volume_above_measured_percent": 3.4, "magnetic_order": "ferromagnetic", "vCPU_hours": 6.2, "longest_run": "Our DFT code, r²SCANh relaxation (8 atoms, 216 k-points, spin-polarised, 4 steps): 8.0 min on 16 vCPUs (Intel Xeon)"}]}, "without_a_value": [{"methods": ["rVV10 in VASP"], "why": "It gave no result. The structure did not settle into a minimum."}, {"methods": ["r²SCAN in VASP"], "why": "It gave no result. The electrons settled in another state when the bands were calculated."}, {"methods": ["PBE+U in our DFT code"], "why": "Our set-up doesn't run it: PBE+U's Hubbard U and elements' energies were fitted to oxides, and don't hold in an alloy."}, {"methods": ["SCAN in VASP"], "why": "Our set-up doesn't run it."}]}